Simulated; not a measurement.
{"formula": "BaTe4O9", "space_group": "C2/c", "property": "cell", "units": {"volume": "Å³ per atom", "a": "Å", "b": "Å", "c": "Å", "β": "degrees"}, "notes": ["The measured volume is a single paper's, mostly at room temperature, and other papers' can differ from it by 1 or 2%.", "A calculated cell leaves out zero-point and thermal expansion, unless its method names them.", "The starting structure is a measured one from the Crystallography Open Database, with 56 atoms in the primitive cell.", "The measured cell has been carried to the calculated one's setting, which needn't be its paper's.", "A method without structure_from relaxed the crystal itself. Its time sums all of its runs on this crystal, with any search of magnetic orders. A method with structure_from starts from that ground state, whose runs its time leaves out, and so does one with relaxed_again_from, which then relaxes the crystal by its own method. Runs on elements and free atoms, which many crystals share, are mostly left out too. Machines differ, so like runs' times can differ severalfold. K-points are counted before symmetry."], "measured": [{"quantity": "volume", "value": 16.88, "conditions": "at an unlisted temperature", "source": "Johnston and Harrison, Journal of the American Chemical Society, 2002; COD 4114761"}, {"quantity": "a", "value": 19.535, "conditions": "at an unlisted temperature", "source": "Johnston and Harrison, Journal of the American Chemical Society, 2002; COD 4114761"}, {"quantity": "b", "value": 4.51, "conditions": "at an unlisted temperature", "source": "Johnston and Harrison, Journal of the American Chemical Society, 2002; COD 4114761"}, {"quantity": "c", "value": 23.302, "conditions": "at an unlisted temperature", "source": "Johnston and Harrison, Journal of the American Chemical Society, 2002; COD 4114761"}, {"quantity": "β", "value": 112.96, "conditions": "at an unlisted temperature", "source": "Johnston and Harrison, Journal of the American Chemical Society, 2002; COD 4114761"}], "calculated": {"the local density approximation": [{"method": "LDA", "program": "dft", "values": {"volume": 15.76, "a": 19.069, "b": 4.383, "c": 22.848, "β": 112.46}, "minus_measured": {"volume": -1.12, "a": -0.466, "b": -0.127, "c": -0.454, "β": -0.5}, "volume_above_measured_percent": -6.6, "vCPU_hours": 0.94, "longest_run": "LDA single point with band energies (56 atoms, 12 k-points, bands at 36 k-points): 57 s on 16 vCPUs (Intel Xeon)"}], "GGAs": [{"method": "BLYP", "program": "dft", "values": {"volume": 19.47, "a": 21.026, "b": 4.684, "c": 23.912, "β": 112.17}, "minus_measured": {"volume": 2.59, "a": 1.491, "b": 0.174, "c": 0.61, "β": -0.79}, "volume_above_measured_percent": 15.4, "vCPU_hours": 1.2, "longest_run": "BLYP single point with band energies (56 atoms, 12 k-points, bands at 51 k-points): 77 s on 16 vCPUs (Intel Xeon)"}, {"method": "PBE", "program": "dft", "values": {"volume": 18.11, "a": 20.35, "b": 4.592, "c": 23.401, "β": 111.93}, "minus_measured": {"volume": 1.23, "a": 0.815, "b": 0.082, "c": 0.099, "β": -1.03}, "volume_above_measured_percent": 7.3, "vCPU_hours": 0.96, "longest_run": "PBE single point with band energies (56 atoms, 12 k-points, bands at 45 k-points): 61 s on 16 vCPUs (Intel Xeon)"}, {"method": "PBEsol", "program": "dft", "values": {"volume": 16.7, "a": 19.635, "b": 4.469, "c": 22.982, "β": 111.93}, "minus_measured": {"volume": -0.18, "a": 0.1, "b": -0.041, "c": -0.32, "β": -1.03}, "volume_above_measured_percent": -1.0, "vCPU_hours": 0.93, "longest_run": "PBEsol single point (56 atoms, 12 k-points, spin-polarised): 40 s on 16 vCPUs (Intel Xeon)"}, {"method": "revPBE", "program": "dft", "values": {"volume": 19.35, "a": 20.91, "b": 4.711, "c": 23.755, "β": 112.15}, "minus_measured": {"volume": 2.47, "a": 1.375, "b": 0.201, "c": 0.453, "β": -0.81}, "volume_above_measured_percent": 14.7, "vCPU_hours": 0.98, "longest_run": "revPBE relaxation (56 atoms, 12 k-points, 13 steps): 51 s on 16 vCPUs (AMD EPYC)"}, {"method": "RPBE", "program": "dft", "values": {"volume": 19.75, "a": 21.054, "b": 4.751, "c": 23.898, "β": 112.28}, "minus_measured": {"volume": 2.87, "a": 1.519, "b": 0.241, "c": 0.596, "β": -0.68}, "volume_above_measured_percent": 17.0, "vCPU_hours": 1.0, "longest_run": "RPBE relaxation (56 atoms, 12 k-points, 13 steps): 51 s on 16 vCPUs (Intel Xeon)"}], "GGAs with dispersion forces": [{"method": "PBE+D3", "program": "dft", "values": {"volume": 16.89, "a": 19.705, "b": 4.474, "c": 23.131, "β": 111.95}, "minus_measured": {"volume": 0.01, "a": 0.17, "b": -0.036, "c": -0.171, "β": -1.01}, "volume_above_measured_percent": 0.1, "vCPU_hours": 1.3, "longest_run": "PBE+D3 single point with band energies (56 atoms, 12 k-points, bands at 45 k-points): 62 s on 16 vCPUs (Intel Xeon)"}, {"method": "revPBE+D3", "program": "dft", "values": {"volume": 16.75, "a": 19.635, "b": 4.454, "c": 23.159, "β": 112.13}, "minus_measured": {"volume": -0.13, "a": 0.1, "b": -0.056, "c": -0.143, "β": -0.83}, "volume_above_measured_percent": -0.8, "vCPU_hours": 1.5, "longest_run": "revPBE+D3 single point with band energies (56 atoms, 12 k-points, bands at 40 k-points): 87 s on 16 vCPUs (AMD EPYC)"}], "meta-GGAs": [{"method": "r²SCAN", "program": "dft", "values": {"volume": 17.14, "a": 19.693, "b": 4.55, "c": 23.294, "β": 113.13}, "minus_measured": {"volume": 0.26, "a": 0.158, "b": 0.04, "c": -0.008, "β": 0.17}, "volume_above_measured_percent": 1.5, "vCPU_hours": 1.2, "longest_run": "r²SCAN single point with band energies (56 atoms, 12 k-points, bands at 41 k-points): 73 s on 16 vCPUs (Intel Xeon)"}, {"method": "r²SCAN+D3", "program": "dft", "values": {"volume": 16.67, "a": 19.445, "b": 4.504, "c": 23.182, "β": 113.13}, "minus_measured": {"volume": -0.21, "a": -0.09, "b": -0.006, "c": -0.12, "β": 0.17}, "volume_above_measured_percent": -1.2, "vCPU_hours": 0.74, "longest_run": "r²SCAN+D3 single point (56 atoms, 12 k-points, spin-polarised): 37 s on 16 vCPUs (AMD EPYC)"}, {"method": "r²SCAN+D4", "program": "dft", "values": {"volume": 16.73, "a": 19.475, "b": 4.51, "c": 23.194, "β": 113.12}, "minus_measured": {"volume": -0.15, "a": -0.06, "b": 0.0, "c": -0.108, "β": 0.16}, "volume_above_measured_percent": -0.9, "vCPU_hours": 0.95, "longest_run": "r²SCAN+D4 single point (56 atoms, 60 k-points): 64 s on 16 vCPUs (Intel Xeon)"}, {"method": "r²SCAN+rVV10", "program": "dft", "values": {"volume": 16.54, "a": 19.352, "b": 4.494, "c": 23.175, "β": 113.22}, "minus_measured": {"volume": -0.34, "a": -0.183, "b": -0.016, "c": -0.127, "β": 0.26}, "volume_above_measured_percent": -2.0, "vCPU_hours": 0.83, "longest_run": "r²SCAN+rVV10 relaxation (56 atoms, 12 k-points, 9 steps): 67 s on 16 vCPUs (Intel Xeon)"}], "hybrid functionals": [{"method": "B3LYP", "program": "dft", "values": {"volume": 18.55, "a": 20.579, "b": 4.637, "c": 23.642, "β": 112.96}, "minus_measured": {"volume": 1.67, "a": 1.044, "b": 0.127, "c": 0.34, "β": 0.0}, "volume_above_measured_percent": 9.9, "vCPU_hours": 4.3, "longest_run": "B3LYP single point with band energies (56 atoms, 12 k-points, bands at 3 k-points): 2.4 min on 32 vCPUs (AMD EPYC)"}, {"method": "HSE06", "program": "dft", "values": {"volume": 17.48, "a": 19.999, "b": 4.573, "c": 23.236, "β": 112.92}, "minus_measured": {"volume": 0.6, "a": 0.464, "b": 0.063, "c": -0.066, "β": -0.04}, "volume_above_measured_percent": 3.5, "vCPU_hours": 4.5, "longest_run": "HSE06 single point with band energies (56 atoms, 12 k-points, bands at 4 k-points): 2.1 min on 32 vCPUs (AMD EPYC)"}, {"method": "HSE06+D3", "program": "dft", "values": {"volume": 16.19, "a": 19.275, "b": 4.451, "c": 22.985, "β": 113.1}, "minus_measured": {"volume": -0.69, "a": -0.26, "b": -0.059, "c": -0.317, "β": 0.14}, "volume_above_measured_percent": -4.0, "vCPU_hours": 3.6, "longest_run": "HSE06+D3 relaxation (56 atoms, 12 k-points, 9 steps): 3.5 min on 32 vCPUs (AMD EPYC)"}, {"method": "HSEsol", "program": "dft", "values": {"volume": 16.52, "a": 19.467, "b": 4.49, "c": 23.011, "β": 113.07}, "minus_measured": {"volume": -0.36, "a": -0.068, "b": -0.02, "c": -0.291, "β": 0.11}, "volume_above_measured_percent": -2.1, "vCPU_hours": 16, "longest_run": "HSEsol relaxation (56 atoms, 5 k-points, 10 steps): 21 min on 32 vCPUs (AMD EPYC)"}, {"method": "PBE0", "program": "dft", "values": {"volume": 17.44, "a": 19.977, "b": 4.568, "c": 23.238, "β": 112.93}, "minus_measured": {"volume": 0.56, "a": 0.442, "b": 0.058, "c": -0.064, "β": -0.03}, "volume_above_measured_percent": 3.3, "vCPU_hours": 3.8, "longest_run": "PBE0 single point with band energies (56 atoms, 12 k-points, bands at 4 k-points): 2.4 min on 32 vCPUs (AMD EPYC)"}, {"method": "r²SCAN0", "program": "dft", "values": {"volume": 16.88, "a": 19.594, "b": 4.541, "c": 23.18, "β": 113.57}, "minus_measured": {"volume": 0.0, "a": 0.059, "b": 0.031, "c": -0.122, "β": 0.61}, "volume_above_measured_percent": 0.0, "vCPU_hours": 4.9, "longest_run": "r²SCAN0 relaxation (56 atoms, 5 k-points, 10 steps): 4.7 min on 32 vCPUs (AMD EPYC)"}, {"method": "r²SCANh", "program": "dft", "values": {"volume": 17.04, "a": 19.66, "b": 4.548, "c": 23.246, "β": 113.31}, "minus_measured": {"volume": 0.16, "a": 0.125, "b": 0.038, "c": -0.056, "β": 0.35}, "volume_above_measured_percent": 1.0, "vCPU_hours": 3.0, "longest_run": "r²SCANh relaxation (56 atoms, 5 k-points, 7 steps): 2.0 min on 32 vCPUs (AMD EPYC)"}]}}